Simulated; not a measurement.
{"formula": "LaSe", "space_group": "Fm-3m", "property": "cell", "units": {"volume": "Å³ per atom", "a": "Å"}, "notes": ["The measured volume is a single paper's, mostly at room temperature, and other papers' can differ from it by 1 or 2%.", "A calculated cell leaves out zero-point and thermal expansion, unless its method names them.", "The starting structure is a measured one from the Crystallography Open Database, with 2 atoms in the primitive cell.", "A method without structure_from relaxed the crystal itself. Its time sums all of its runs on this crystal, with any search of magnetic orders. A method with structure_from starts from that ground state, whose runs its time leaves out, and so does one with relaxed_again_from, which then relaxes the crystal by its own method. Runs on elements and free atoms, which many crystals share, are mostly left out too. Machines differ, so like runs' times can differ severalfold. K-points are counted before symmetry."], "measured": [{"quantity": "volume", "value": 27.6, "conditions": "at an unlisted temperature", "source": "Inorganic Materials (USSR) 5, 217, 1969; COD 1539378"}, {"quantity": "a", "value": 6.044, "conditions": "at an unlisted temperature", "source": "Inorganic Materials (USSR) 5, 217, 1969; COD 1539378"}], "calculated": {"learned potentials": [{"method": "MACE-MPA-0 (a learned potential that was trained on PBE), at its own relaxed structure and not DFT's", "program": "UPET 0.3.1; MACE 0.3.16; ASE 3.30", "calculation": "a look by learned potentials", "values": {"volume": 28.38}, "minus_measured": {"volume": 0.78}, "vCPU_hours": 0.24, "longest_run": "The learned potentials MACE-MPA-0, PET-MAD, PET-OMat and PET-OMATPES, relaxation in each (11 atoms): 42 s on 4 vCPUs (AMD EPYC)", "time_is_shared_with": ["PET-MAD", "PET-OMATPES", "PET-OMat"]}, {"method": "PET-MAD (a learned potential that was trained on r²SCAN), at its own relaxed structure and not DFT's", "program": "UPET 0.3.1; MACE 0.3.16; ASE 3.30", "calculation": "a look by learned potentials", "values": {"volume": 28.39}, "minus_measured": {"volume": 0.79}, "vCPU_hours": 0.24, "longest_run": "The learned potentials MACE-MPA-0, PET-MAD, PET-OMat and PET-OMATPES, relaxation in each (11 atoms): 42 s on 4 vCPUs (AMD EPYC)", "time_is_shared_with": ["PET-OMATPES", "PET-OMat", "MACE-MPA-0"]}, {"method": "PET-OMat (a learned potential that was trained on PBE), at its own relaxed structure and not DFT's", "program": "UPET 0.3.1; MACE 0.3.16; ASE 3.30", "calculation": "a look by learned potentials", "values": {"volume": 28.43}, "minus_measured": {"volume": 0.83}, "vCPU_hours": 0.24, "longest_run": "The learned potentials MACE-MPA-0, PET-MAD, PET-OMat and PET-OMATPES, relaxation in each (11 atoms): 42 s on 4 vCPUs (AMD EPYC)", "time_is_shared_with": ["PET-MAD", "PET-OMATPES", "MACE-MPA-0"]}, {"method": "PET-OMATPES (a learned potential that was trained on r²SCAN), at its own relaxed structure and not DFT's", "program": "UPET 0.3.1; MACE 0.3.16; ASE 3.30", "calculation": "a look by learned potentials", "values": {"volume": 28.33}, "minus_measured": {"volume": 0.73}, "vCPU_hours": 0.24, "longest_run": "The learned potentials MACE-MPA-0, PET-MAD, PET-OMat and PET-OMATPES, relaxation in each (11 atoms): 42 s on 4 vCPUs (AMD EPYC)", "time_is_shared_with": ["PET-MAD", "PET-OMat", "MACE-MPA-0"]}], "the local density approximation": [{"method": "LDA", "program": "our DFT code", "values": {"volume": 26.68, "a": 5.976}, "minus_measured": {"volume": -0.92, "a": -0.068}, "volume_above_measured_percent": -3.3, "vCPU_hours": 0.033, "longest_run": "Our DFT code, LDA relaxation (2 atoms, 16×16×16 k-mesh, 4 steps): 12 s on 4 vCPUs (Intel Xeon)"}], "GGAs": [{"method": "AM05", "program": "VASP 6.6.1", "values": {"volume": 27.34, "a": 6.025}, "minus_measured": {"volume": -0.26, "a": -0.019}, "volume_above_measured_percent": -0.9}, {"method": "BLYP", "program": "our DFT code", "values": {"volume": 30.15, "a": 6.225}, "minus_measured": {"volume": 2.55, "a": 0.181}, "volume_above_measured_percent": 9.2, "vCPU_hours": 0.03, "longest_run": "Our DFT code, BLYP relaxation (2 atoms, 15×15×15 k-mesh, 4 steps): 9 s on 4 vCPUs (Intel Xeon)"}, {"method": "PBE", "program": "VASP 6.6.1", "values": {"volume": 28.46, "a": 6.106}, "minus_measured": {"volume": 0.86, "a": 0.062}, "volume_above_measured_percent": 3.1}, {"method": "PBE", "program": "our DFT code", "values": {"volume": 28.45, "a": 6.106}, "minus_measured": {"volume": 0.85, "a": 0.062}, "volume_above_measured_percent": 3.1, "vCPU_hours": 0.029, "longest_run": "Our DFT code, PBE relaxation (2 atoms, 16×16×16 k-mesh, 3 steps): 10 s on 4 vCPUs (Intel Xeon)"}, {"method": "PBEsol", "program": "our DFT code", "values": {"volume": 27.26, "a": 6.019}, "minus_measured": {"volume": -0.34, "a": -0.025}, "volume_above_measured_percent": -1.2, "vCPU_hours": 0.027, "longest_run": "Our DFT code, PBEsol relaxation (2 atoms, 16×16×16 k-mesh, 4 steps): 7 s on 4 vCPUs (AMD EPYC)"}, {"method": "PBEsol", "program": "VASP 6.6.1", "values": {"volume": 27.27, "a": 6.02}, "minus_measured": {"volume": -0.33, "a": -0.024}, "volume_above_measured_percent": -1.2}, {"method": "revPBE", "program": "our DFT code", "values": {"volume": 28.99, "a": 6.144}, "minus_measured": {"volume": 1.39, "a": 0.1}, "volume_above_measured_percent": 5.0, "vCPU_hours": 0.072, "longest_run": "Our DFT code, revPBE relaxation (2 atoms, 12×12×12 k-mesh, 5 steps): 15 s on 4 vCPUs (Intel Xeon)"}, {"method": "RPBE", "program": "our DFT code", "values": {"volume": 29.2, "a": 6.159}, "minus_measured": {"volume": 1.6, "a": 0.115}, "volume_above_measured_percent": 5.8, "vCPU_hours": 0.053, "longest_run": "Our DFT code, RPBE relaxation (2 atoms, 12×12×12 k-mesh, 5 steps): 10 s on 4 vCPUs (Intel Xeon)"}], "GGAs with dispersion forces": [{"method": "BEEF-vdW", "program": "VASP 6.6.1", "values": {"volume": 28.92, "a": 6.139}, "minus_measured": {"volume": 1.32, "a": 0.095}, "volume_above_measured_percent": 4.8}, {"method": "optB86b-vdW", "program": "VASP 6.6.1", "values": {"volume": 27.89, "a": 6.065}, "minus_measured": {"volume": 0.29, "a": 0.021}, "volume_above_measured_percent": 1.1}, {"method": "optB88-vdW", "program": "VASP 6.6.1", "values": {"volume": 28.41, "a": 6.103}, "minus_measured": {"volume": 0.81, "a": 0.059}, "volume_above_measured_percent": 3.0}, {"method": "PBE+D3", "program": "our DFT code", "values": {"volume": 27.46, "a": 6.034}, "minus_measured": {"volume": -0.14, "a": -0.01}, "volume_above_measured_percent": -0.5, "vCPU_hours": 0.051, "longest_run": "Our DFT code, PBE+D3 relaxation (2 atoms, 12×12×12 k-mesh, 5 steps): 15 s on 4 vCPUs (Intel Xeon)"}, {"method": "rev-vdW-DF2", "program": "VASP 6.6.1", "values": {"volume": 27.96, "a": 6.07}, "minus_measured": {"volume": 0.36, "a": 0.026}, "volume_above_measured_percent": 1.3}, {"method": "revPBE+D3", "program": "our DFT code", "values": {"volume": 27.09, "a": 6.007}, "minus_measured": {"volume": -0.51, "a": -0.037}, "volume_above_measured_percent": -1.8, "vCPU_hours": 0.033, "longest_run": "Our DFT code, revPBE+D3 relaxation (2 atoms, 16×16×16 k-mesh, 4 steps): 11 s on 4 vCPUs (Intel Xeon)"}, {"method": "rVV10", "program": "VASP 6.6.1", "values": {"volume": 29.21, "a": 6.159}, "minus_measured": {"volume": 1.61, "a": 0.115}, "volume_above_measured_percent": 5.8}, {"method": "vdW-DF-cx", "program": "VASP 6.6.1", "values": {"volume": 27.49, "a": 6.036}, "minus_measured": {"volume": -0.11, "a": -0.008}, "volume_above_measured_percent": -0.4}, {"method": "vdW-DF2", "program": "VASP 6.6.1", "values": {"volume": 31.02, "a": 6.284}, "minus_measured": {"volume": 3.42, "a": 0.24}, "volume_above_measured_percent": 12.4}, {"method": "vdW-DF3-opt2", "program": "VASP 6.6.1", "values": {"volume": 27.83, "a": 6.061}, "minus_measured": {"volume": 0.23, "a": 0.017}, "volume_above_measured_percent": 0.8}], "meta-GGAs": [{"method": "LAK", "program": "VASP 6.6.1", "values": {"volume": 29.78, "a": 6.199}, "minus_measured": {"volume": 2.18, "a": 0.155}, "volume_above_measured_percent": 7.9}, {"method": "MS2", "program": "VASP 6.6.1", "values": {"volume": 27.82, "a": 6.06}, "minus_measured": {"volume": 0.22, "a": 0.016}, "volume_above_measured_percent": 0.8}, {"method": "revTPSS", "program": "VASP 6.6.1", "values": {"volume": 28.0, "a": 6.073}, "minus_measured": {"volume": 0.4, "a": 0.029}, "volume_above_measured_percent": 1.5}, {"method": "r²SCAN", "program": "our DFT code", "values": {"volume": 28.46, "a": 6.106}, "minus_measured": {"volume": 0.86, "a": 0.062}, "volume_above_measured_percent": 3.1, "vCPU_hours": 0.044, "longest_run": "Our DFT code, r²SCAN relaxation (2 atoms, 16×16×16 k-mesh, 4 steps): 11 s on 4 vCPUs (AMD EPYC)"}, {"method": "r²SCAN", "program": "VASP 6.6.1", "values": {"volume": 28.44, "a": 6.105}, "minus_measured": {"volume": 0.84, "a": 0.061}, "volume_above_measured_percent": 3.1}, {"method": "r²SCAN", "program": "ABINIT 10.8.3", "values": {"volume": 28.5, "a": 6.109}, "minus_measured": {"volume": 0.9, "a": 0.065}, "volume_above_measured_percent": 3.3}, {"method": "r²SCAN+D3", "program": "our DFT code", "values": {"volume": 28.01, "a": 6.074}, "minus_measured": {"volume": 0.41, "a": 0.03}, "volume_above_measured_percent": 1.5, "vCPU_hours": 0.049, "longest_run": "Our DFT code, r²SCAN+D3 relaxation (2 atoms, 16×16×16 k-mesh, 4 steps): 19 s on 4 vCPUs (Intel Xeon)"}, {"method": "r²SCAN+D4", "program": "our DFT code", "values": {"volume": 28.21, "a": 6.088}, "minus_measured": {"volume": 0.61, "a": 0.044}, "volume_above_measured_percent": 2.2, "vCPU_hours": 0.043, "longest_run": "Our DFT code, r²SCAN+D4 relaxation (2 atoms, 16×16×16 k-mesh, 2 steps): 10 s on 4 vCPUs (Intel Xeon)"}, {"method": "r²SCAN+rVV10", "program": "our DFT code", "values": {"volume": 28.1, "a": 6.08}, "minus_measured": {"volume": 0.5, "a": 0.036}, "volume_above_measured_percent": 1.8, "vCPU_hours": 0.079, "longest_run": "Our DFT code, r²SCAN+rVV10 relaxation (2 atoms, 16×16×16 k-mesh, 4 steps): 32 s on 4 vCPUs (AMD EPYC)"}, {"method": "SCAN", "program": "VASP 6.6.1", "values": {"volume": 28.34, "a": 6.098}, "minus_measured": {"volume": 0.74, "a": 0.054}, "volume_above_measured_percent": 2.7}], "hybrid functionals": [{"method": "B3LYP", "program": "our DFT code", "values": {"volume": 29.41, "a": 6.173}, "minus_measured": {"volume": 1.81, "a": 0.129}, "volume_above_measured_percent": 6.6, "vCPU_hours": 0.6, "longest_run": "Our DFT code, B3LYP relaxation (2 atoms, 9×9×9 k-mesh, 5 steps): 80 s on 16 vCPUs (AMD EPYC)"}, {"method": "HSE06", "program": "our DFT code", "values": {"volume": 28.04, "a": 6.076}, "minus_measured": {"volume": 0.44, "a": 0.032}, "volume_above_measured_percent": 1.6, "vCPU_hours": 1.2, "longest_run": "Our DFT code, HSE06 relaxation (2 atoms, 9×9×9 k-mesh, 4 steps): 3.7 min on 16 vCPUs (Intel Xeon)"}, {"method": "HSE06", "program": "VASP 6.6.1", "values": {"volume": 27.88, "a": 6.064}, "minus_measured": {"volume": 0.28, "a": 0.02}, "volume_above_measured_percent": 1.0}, {"method": "HSE06+D3", "program": "our DFT code", "values": {"volume": 26.68, "a": 5.976}, "minus_measured": {"volume": -0.92, "a": -0.068}, "volume_above_measured_percent": -3.3, "vCPU_hours": 0.79, "longest_run": "Our DFT code, HSE06+D3 relaxation (2 atoms, 9×9×9 k-mesh, 5 steps): 99 s on 16 vCPUs (AMD EPYC)"}, {"method": "HSEsol", "program": "our DFT code", "values": {"volume": 27.31, "a": 6.023}, "minus_measured": {"volume": -0.29, "a": -0.021}, "volume_above_measured_percent": -1.0, "vCPU_hours": 1.5, "longest_run": "Our DFT code, HSEsol relaxation (2 atoms, 9×9×9 k-mesh, 5 steps): 4.7 min on 16 vCPUs (Intel Xeon)"}, {"method": "PBE0", "program": "our DFT code", "values": {"volume": 28.04, "a": 6.076}, "minus_measured": {"volume": 0.44, "a": 0.032}, "volume_above_measured_percent": 1.6, "vCPU_hours": 1.2, "longest_run": "Our DFT code, PBE0 relaxation (2 atoms, 9×9×9 k-mesh, 4 steps): 3.5 min on 16 vCPUs (Intel Xeon)"}, {"method": "r²SCAN0", "program": "our DFT code", "values": {"volume": 28.18, "a": 6.087}, "minus_measured": {"volume": 0.58, "a": 0.043}, "volume_above_measured_percent": 2.1, "vCPU_hours": 0.66, "longest_run": "Our DFT code, r²SCAN0 relaxation (2 atoms, 9×9×9 k-mesh, 4 steps): 93 s on 16 vCPUs (AMD EPYC)"}, {"method": "r²SCANh", "program": "our DFT code", "values": {"volume": 28.32, "a": 6.097}, "minus_measured": {"volume": 0.72, "a": 0.053}, "volume_above_measured_percent": 2.6, "vCPU_hours": 0.77, "longest_run": "Our DFT code, r²SCANh relaxation (2 atoms, 9×9×9 k-mesh, 4 steps): 2.0 min on 16 vCPUs (Intel Xeon)"}]}, "without_a_value": [{"methods": ["r²SCAN-L in VASP"], "why": "Our set-up doesn't run it."}, {"methods": ["OFR2 in VASP"], "why": "Our set-up doesn't run it."}]}